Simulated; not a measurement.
{"formula": "Sb5O7I", "space_group": "P2_1/c", "property": "cell", "units": {"volume": "Å³ per atom", "a": "Å", "b": "Å", "c": "Å", "β": "degrees"}, "notes": ["The measured volume is a single paper's, mostly at room temperature, and other papers' can differ from it by 1 or 2%.", "A calculated cell leaves out zero-point and thermal expansion, unless its method names them.", "The starting structure is a measured one from the Crystallography Open Database, with 52 atoms in the primitive cell.", "The measured cell has been carried to the calculated one's setting, which needn't be its paper's.", "A method without structure_from relaxed the crystal itself. Its time sums all of its runs on this crystal, with any search of magnetic orders. A method with structure_from starts from that ground state, whose runs its time leaves out, and so does one with relaxed_again_from, which then relaxes the crystal by its own method. Runs on elements and free atoms, which many crystals share, are mostly left out too. Machines differ, so like runs' times can differ severalfold. K-points are counted before symmetry."], "caution": "Some of these results are doubtful; see the notes after them.", "measured": [{"quantity": "volume", "value": 19.2, "conditions": "at an unlisted temperature", "source": "Krämer, Acta Crystallographica B 31, 234, 1975; COD 2106366"}, {"quantity": "a", "value": 6.772, "conditions": "at an unlisted temperature", "source": "Krämer, Acta Crystallographica B 31, 234, 1975; COD 2106366"}, {"quantity": "b", "value": 12.726, "conditions": "at an unlisted temperature", "source": "Krämer, Acta Crystallographica B 31, 234, 1975; COD 2106366"}, {"quantity": "c", "value": 13.392, "conditions": "at an unlisted temperature", "source": "Krämer, Acta Crystallographica B 31, 234, 1975; COD 2106366"}, {"quantity": "β", "value": 120.1, "conditions": "at an unlisted temperature", "source": "Krämer, Acta Crystallographica B 31, 234, 1975; COD 2106366"}], "calculated": {"the local density approximation": [{"method": "LDA", "program": "our DFT code", "values": {"volume": 17.55, "a": 6.601, "b": 12.308, "c": 13.157, "β": 121.38}, "minus_measured": {"volume": -1.65, "a": -0.171, "b": -0.418, "c": -0.235, "β": 1.28}, "volume_above_measured_percent": -8.6, "vCPU_hours": 1.0, "longest_run": "Our DFT code, LDA relaxation (52 atoms, 54 k-points, 2 steps): 86 s on 16 vCPUs (AMD EPYC)"}], "GGAs": [{"method": "AM05", "program": "VASP 6.6.1", "caution": "Some of these results are doubtful; see the notes after them.", "values": {"volume": 19.88, "a": 6.885, "b": 12.981, "c": 13.589, "β": 121.65}, "minus_measured": {"volume": 0.68, "a": 0.113, "b": 0.255, "c": 0.197, "β": 1.55}, "volume_above_measured_percent": 3.5}, {"method": "BLYP", "program": "our DFT code", "caution": "Some of these results are doubtful; see the notes after them.", "values": {"volume": 25.12}, "minus_measured": {"volume": 5.92}, "volume_above_measured_percent": 30.8, "vCPU_hours": 1.3, "longest_run": "Our DFT code, BLYP relaxation (52 atoms, 12 k-points, 14 steps): 76 s on 16 vCPUs (AMD EPYC)"}, {"method": "PBE", "program": "VASP 6.6.1", "values": {"volume": 21.33, "a": 7.1, "b": 13.308, "c": 13.901, "β": 122.38}, "minus_measured": {"volume": 2.13, "a": 0.328, "b": 0.582, "c": 0.509, "β": 2.28}, "volume_above_measured_percent": 11.1}, {"method": "PBE", "program": "our DFT code", "values": {"volume": 21.3, "a": 7.094, "b": 13.299, "c": 13.89, "β": 122.32}, "minus_measured": {"volume": 2.1, "a": 0.322, "b": 0.573, "c": 0.498, "β": 2.22}, "volume_above_measured_percent": 10.9, "vCPU_hours": 1.2, "longest_run": "Our DFT code, PBE relaxation (52 atoms, 12 k-points, 13 steps): 75 s on 16 vCPUs (AMD EPYC)"}, {"method": "PBEsol", "program": "our DFT code", "caution": "Some of these results are doubtful; see the notes after them.", "values": {"volume": 18.65, "a": 6.727, "b": 12.603, "c": 13.386, "β": 121.3}, "minus_measured": {"volume": -0.55, "a": -0.045, "b": -0.123, "c": -0.006, "β": 1.2}, "volume_above_measured_percent": -2.9, "vCPU_hours": 0.83, "longest_run": "Our DFT code, PBEsol relaxation (52 atoms, 12 k-points, 11 steps): 44 s on 16 vCPUs (AMD EPYC)"}, {"method": "PBEsol", "program": "VASP 6.6.1", "caution": "Some of these results are doubtful; see the notes after them.", "values": {"volume": 18.66, "a": 6.728, "b": 12.604, "c": 13.386, "β": 121.26}, "minus_measured": {"volume": -0.54, "a": -0.044, "b": -0.122, "c": -0.006, "β": 1.16}, "volume_above_measured_percent": -2.8}, {"method": "revPBE", "program": "our DFT code", "caution": "Some of these results are doubtful; see the notes after them.", "values": {"volume": 25.38}, "minus_measured": {"volume": 6.18}, "volume_above_measured_percent": 32.2, "vCPU_hours": 1.9, "longest_run": "Our DFT code, revPBE single point with band energies (52 atoms, 12 k-points, bands at 70 k-points): 2.2 min on 16 vCPUs (AMD EPYC)"}, {"method": "RPBE", "program": "our DFT code", "caution": "Some of these results are doubtful; see the notes after them.", "values": {"volume": 26.16}, "minus_measured": {"volume": 6.96}, "volume_above_measured_percent": 36.3, "vCPU_hours": 1.3, "longest_run": "Our DFT code, RPBE relaxation (52 atoms, 12 k-points, 16 steps): 84 s on 16 vCPUs (AMD EPYC)"}], "GGAs with dispersion forces": [{"method": "BEEF-vdW", "program": "VASP 6.6.1", "values": {"volume": 22.03, "a": 7.118, "b": 13.435, "c": 14.041, "β": 121.46}, "minus_measured": {"volume": 2.83, "a": 0.346, "b": 0.709, "c": 0.649, "β": 1.36}, "volume_above_measured_percent": 14.7}, {"method": "optB86b-vdW", "program": "VASP 6.6.1", "values": {"volume": 18.99, "a": 6.795, "b": 12.629, "c": 13.462, "β": 121.28}, "minus_measured": {"volume": -0.21, "a": 0.023, "b": -0.097, "c": 0.07, "β": 1.18}, "volume_above_measured_percent": -1.1}, {"method": "optB88-vdW", "program": "VASP 6.6.1", "values": {"volume": 19.47, "a": 6.858, "b": 12.713, "c": 13.588, "β": 121.27}, "minus_measured": {"volume": 0.27, "a": 0.086, "b": -0.013, "c": 0.196, "β": 1.17}, "volume_above_measured_percent": 1.4}, {"method": "PBE+D3", "program": "our DFT code", "values": {"volume": 18.83, "a": 6.78, "b": 12.593, "c": 13.434, "β": 121.36}, "minus_measured": {"volume": -0.37, "a": 0.008, "b": -0.133, "c": 0.042, "β": 1.26}, "volume_above_measured_percent": -1.9, "vCPU_hours": 0.97, "longest_run": "Our DFT code, PBE+D3 relaxation (52 atoms, 12 k-points, 11 steps): 50 s on 16 vCPUs (AMD EPYC)"}, {"method": "rev-vdW-DF2", "program": "VASP 6.6.1", "values": {"volume": 19.2, "a": 6.822, "b": 12.669, "c": 13.522, "β": 121.31}, "minus_measured": {"volume": 0.0, "a": 0.05, "b": -0.057, "c": 0.13, "β": 1.21}, "volume_above_measured_percent": 0.0}, {"method": "revPBE+D3", "program": "our DFT code", "values": {"volume": 18.42, "a": 6.732, "b": 12.483, "c": 13.326, "β": 121.19}, "minus_measured": {"volume": -0.78, "a": -0.04, "b": -0.243, "c": -0.066, "β": 1.09}, "volume_above_measured_percent": -4.1, "vCPU_hours": 0.77, "longest_run": "Our DFT code, revPBE+D3 single point with band energies (52 atoms, 12 k-points, bands at 53 k-points): 42 s on 16 vCPUs (AMD EPYC)"}, {"method": "rVV10", "program": "VASP 6.6.1", "values": {"volume": 19.62, "a": 6.884, "b": 12.697, "c": 13.661, "β": 121.29}, "minus_measured": {"volume": 0.42, "a": 0.112, "b": -0.029, "c": 0.269, "β": 1.19}, "volume_above_measured_percent": 2.2}, {"method": "vdW-DF-cx", "program": "VASP 6.6.1", "values": {"volume": 18.48, "a": 6.739, "b": 12.524, "c": 13.321, "β": 121.28}, "minus_measured": {"volume": -0.72, "a": -0.033, "b": -0.202, "c": -0.071, "β": 1.18}, "volume_above_measured_percent": -3.8}, {"method": "vdW-DF2", "program": "VASP 6.6.1", "values": {"volume": 22.0, "a": 7.125, "b": 13.129, "c": 14.229, "β": 120.76}, "minus_measured": {"volume": 2.8, "a": 0.353, "b": 0.403, "c": 0.837, "β": 0.66}, "volume_above_measured_percent": 14.6}, {"method": "vdW-DF3-opt2", "program": "VASP 6.6.1", "values": {"volume": 18.92, "a": 6.793, "b": 12.599, "c": 13.455, "β": 121.31}, "minus_measured": {"volume": -0.28, "a": 0.021, "b": -0.127, "c": 0.063, "β": 1.21}, "volume_above_measured_percent": -1.5}], "meta-GGAs": [{"method": "LAK", "program": "VASP 6.6.1", "values": {"volume": 21.1, "a": 6.976, "b": 13.083, "c": 13.944, "β": 120.45}, "minus_measured": {"volume": 1.9, "a": 0.204, "b": 0.357, "c": 0.552, "β": 0.35}, "volume_above_measured_percent": 9.9}, {"method": "MS2", "program": "VASP 6.6.1", "values": {"volume": 19.37, "a": 6.804, "b": 12.842, "c": 13.497, "β": 121.32}, "minus_measured": {"volume": 0.17, "a": 0.032, "b": 0.116, "c": 0.105, "β": 1.22}, "volume_above_measured_percent": 0.9}, {"method": "r²SCAN", "program": "our DFT code", "values": {"volume": 20.0, "a": 6.868, "b": 12.946, "c": 13.661, "β": 121.09}, "minus_measured": {"volume": 0.8, "a": 0.096, "b": 0.22, "c": 0.269, "β": 0.99}, "volume_above_measured_percent": 4.2, "vCPU_hours": 1.1, "longest_run": "Our DFT code, r²SCAN single point with band energies (52 atoms, 8 k-points, bands at 31 k-points): 70 s on 16 vCPUs (AMD EPYC)"}, {"method": "r²SCAN", "program": "VASP 6.6.1", "values": {"volume": 20.0, "a": 6.866, "b": 12.939, "c": 13.671, "β": 121.11}, "minus_measured": {"volume": 0.8, "a": 0.094, "b": 0.213, "c": 0.279, "β": 1.01}, "volume_above_measured_percent": 4.1}, {"method": "r²SCAN+D3", "program": "our DFT code", "values": {"volume": 19.15, "a": 6.79, "b": 12.697, "c": 13.505, "β": 121.19}, "minus_measured": {"volume": -0.05, "a": 0.018, "b": -0.029, "c": 0.113, "β": 1.09}, "volume_above_measured_percent": -0.3, "vCPU_hours": 0.77, "longest_run": "Our DFT code, r²SCAN+D3 single point with band energies (52 atoms, 12 k-points, bands at 52 k-points): 48 s on 16 vCPUs (AMD EPYC)"}, {"method": "r²SCAN+D4", "program": "our DFT code", "values": {"volume": 19.29, "a": 6.803, "b": 12.732, "c": 13.531, "β": 121.15}, "minus_measured": {"volume": 0.09, "a": 0.031, "b": 0.006, "c": 0.139, "β": 1.05}, "volume_above_measured_percent": 0.5, "vCPU_hours": 1.1, "longest_run": "Our DFT code, r²SCAN+D4 relaxation (52 atoms, 54 k-points, 2 steps): 1.7 min on 16 vCPUs (AMD EPYC)"}, {"method": "r²SCAN+rVV10", "program": "our DFT code", "values": {"volume": 18.99, "a": 6.77, "b": 12.652, "c": 13.475, "β": 121.19}, "minus_measured": {"volume": -0.21, "a": -0.002, "b": -0.074, "c": 0.083, "β": 1.09}, "volume_above_measured_percent": -1.1, "vCPU_hours": 1.1, "longest_run": "Our DFT code, r²SCAN+rVV10 single point with band energies (52 atoms, 12 k-points, bands at 52 k-points): 62 s on 16 vCPUs (AMD EPYC)"}, {"method": "SCAN", "program": "VASP 6.6.1", "values": {"volume": 19.68, "a": 6.844, "b": 12.834, "c": 13.596, "β": 121.02}, "minus_measured": {"volume": 0.48, "a": 0.072, "b": 0.108, "c": 0.204, "β": 0.92}, "volume_above_measured_percent": 2.5}], "hybrid functionals": [{"method": "B3LYP", "program": "our DFT code", "caution": "Some of these results are doubtful; see the notes after them.", "values": {"volume": 23.35, "a": 7.141, "b": 14.04, "c": 14.163, "β": 121.24}, "minus_measured": {"volume": 4.15, "a": 0.369, "b": 1.314, "c": 0.771, "β": 1.14}, "volume_above_measured_percent": 21.6, "vCPU_hours": 4.1, "longest_run": "Our DFT code, B3LYP relaxation (52 atoms, 4 k-points, 10 steps): 2.4 min on 32 vCPUs (AMD EPYC)"}, {"method": "HSE06", "program": "our DFT code", "values": {"volume": 20.76, "a": 6.947, "b": 13.257, "c": 13.746, "β": 121.49}, "minus_measured": {"volume": 1.56, "a": 0.175, "b": 0.531, "c": 0.354, "β": 1.39}, "volume_above_measured_percent": 8.1, "vCPU_hours": 3.2, "longest_run": "Our DFT code, HSE06 relaxation (52 atoms, 4 k-points, 8 steps): 1.8 min on 32 vCPUs (AMD EPYC)"}, {"method": "HSE06", "program": "VASP 6.6.1", "values": {"volume": 20.87, "a": 7, "b": 13.308, "c": 13.77, "β": 122.2}, "minus_measured": {"volume": 1.67, "a": 0.228, "b": 0.582, "c": 0.378, "β": 2.1}, "volume_above_measured_percent": 8.7}, {"method": "HSE06+D3", "program": "our DFT code", "values": {"volume": 18.26, "a": 6.699, "b": 12.498, "c": 13.299, "β": 121.48}, "minus_measured": {"volume": -0.94, "a": -0.073, "b": -0.228, "c": -0.093, "β": 1.38}, "volume_above_measured_percent": -4.9, "vCPU_hours": 3.0, "longest_run": "Our DFT code, HSE06+D3 relaxation (52 atoms, 6 k-points, 8 steps): 2.1 min on 32 vCPUs (AMD EPYC)"}, {"method": "HSEsol", "program": "our DFT code", "values": {"volume": 18.9, "a": 6.763, "b": 12.719, "c": 13.414, "β": 121.61}, "minus_measured": {"volume": -0.3, "a": -0.009, "b": -0.007, "c": 0.022, "β": 1.51}, "volume_above_measured_percent": -1.6, "vCPU_hours": 22, "longest_run": "Our DFT code, HSEsol relaxation (52 atoms, 4 k-points, 10 steps): 30 min on 32 vCPUs (Intel Xeon)"}, {"method": "PBE0", "program": "our DFT code", "values": {"volume": 20.6, "a": 6.93, "b": 13.198, "c": 13.724, "β": 121.4}, "minus_measured": {"volume": 1.4, "a": 0.158, "b": 0.472, "c": 0.332, "β": 1.3}, "volume_above_measured_percent": 7.3, "vCPU_hours": 4.0, "longest_run": "Our DFT code, PBE0 relaxation (52 atoms, 4 k-points, 8 steps): 3.0 min on 32 vCPUs (Intel Xeon)"}, {"method": "r²SCAN0", "program": "our DFT code", "values": {"volume": 19.93, "a": 6.827, "b": 12.979, "c": 13.616, "β": 120.79}, "minus_measured": {"volume": 0.73, "a": 0.055, "b": 0.253, "c": 0.224, "β": 0.69}, "volume_above_measured_percent": 3.8, "vCPU_hours": 3.3, "longest_run": "Our DFT code, r²SCAN0 relaxation (52 atoms, 4 k-points, 9 steps): 2.0 min on 32 vCPUs (AMD EPYC)"}, {"method": "r²SCANh", "program": "our DFT code", "values": {"volume": 19.98, "a": 6.85, "b": 12.96, "c": 13.647, "β": 120.96}, "minus_measured": {"volume": 0.78, "a": 0.078, "b": 0.234, "c": 0.255, "β": 0.86}, "volume_above_measured_percent": 4.1, "vCPU_hours": 2.7, "longest_run": "Our DFT code, r²SCANh relaxation (52 atoms, 4 k-points, 7 steps): 1.9 min on 32 vCPUs (Intel Xeon)"}]}, "without_a_value": [{"methods": ["r²SCAN in ABINIT"]}, {"methods": ["r²SCAN-L in VASP"], "why": "Our set-up doesn't run it."}, {"methods": ["OFR2 in VASP"], "why": "Our set-up doesn't run it."}], "notes_on_the_results": {"notes_on_several_methods": [{"methods": ["AM05", "BLYP", "PBEsol", "revPBE", "RPBE"], "note": "Its relaxation moved far from the starting structure, so its bonding may differ from the real crystal's."}, {"methods": ["BLYP", "revPBE", "RPBE", "B3LYP"], "note": "Its layers, chains or molecules are all but unbound in this functional, so its volume probably depends on where the relaxation stopped."}]}}